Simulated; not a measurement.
{"formula": "Tl2Hg3Se4", "space_group": "C2/c", "property": "cell", "units": {"volume": "Å³ per atom", "a": "Å", "b": "Å", "c": "Å", "β": "degrees"}, "notes": ["The measured volume is a single paper's, mostly at room temperature, and other papers' can differ from it by 1 or 2%.", "A calculated cell leaves out zero-point and thermal expansion, unless its method names them.", "The starting structure is a measured one from the Crystallography Open Database, with 18 atoms in the primitive cell.", "The measured cell has been carried to the calculated one's setting, which needn't be its paper's.", "A method without structure_from relaxed the crystal itself. Its time sums all of its runs on this crystal, with any search of magnetic orders. A method with structure_from starts from that ground state, whose runs its time leaves out, and so does one with relaxed_again_from, which then relaxes the crystal by its own method. Runs on elements and free atoms, which many crystals share, are mostly left out too. Machines differ, so like runs' times can differ severalfold. K-points are counted before symmetry."], "caution": "Some of these results are doubtful; see the notes after them.", "measured": [{"quantity": "volume", "value": 27.26, "conditions": "at an unlisted temperature", "source": "Johnsen et al., Chemistry of Materials, 2011; COD 4000818"}, {"quantity": "a", "value": 11.977, "conditions": "at an unlisted temperature", "source": "Johnsen et al., Chemistry of Materials, 2011; COD 4000818"}, {"quantity": "b", "value": 6.926, "conditions": "at an unlisted temperature", "source": "Johnsen et al., Chemistry of Materials, 2011; COD 4000818"}, {"quantity": "c", "value": 13.203, "conditions": "at an unlisted temperature", "source": "Johnsen et al., Chemistry of Materials, 2011; COD 4000818"}, {"quantity": "β", "value": 116.36, "conditions": "at an unlisted temperature", "source": "Johnsen et al., Chemistry of Materials, 2011; COD 4000818"}], "calculated": {"the local density approximation": [{"method": "LDA", "program": "our DFT code", "values": {"volume": 25.62, "a": 11.676, "b": 6.924, "c": 12.837, "β": 117.27}, "minus_measured": {"volume": -1.64, "a": -0.301, "b": -0.002, "c": -0.366, "β": 0.91}, "volume_above_measured_percent": -6.0, "vCPU_hours": 0.52, "longest_run": "Our DFT code, LDA relaxation (18 atoms, 96 k-points, 2 steps): 35 s on 16 vCPUs (AMD EPYC)"}], "GGAs": [{"method": "AM05", "program": "VASP 6.6.1", "values": {"volume": 28.78, "a": 12.21, "b": 6.905, "c": 13.604, "β": 115.4}, "minus_measured": {"volume": 1.52, "a": 0.233, "b": -0.021, "c": 0.401, "β": -0.96}, "volume_above_measured_percent": 5.6}, {"method": "BLYP", "program": "our DFT code", "caution": "Some of these results are doubtful; see the notes after them.", "values": {"volume": 44.78}, "minus_measured": {"volume": 17.52}, "volume_above_measured_percent": 64.3, "vCPU_hours": 0.46, "longest_run": "Our DFT code, BLYP relaxation (18 atoms, 25 k-points, 15 steps): 33 s on 16 vCPUs (AMD EPYC)"}, {"method": "PBE", "program": "VASP 6.6.1", "values": {"volume": 31.76, "a": 12.617, "b": 6.976, "c": 14.153, "β": 113.37}, "minus_measured": {"volume": 4.5, "a": 0.64, "b": 0.05, "c": 0.95, "β": -2.99}, "volume_above_measured_percent": 16.5}, {"method": "PBE", "program": "our DFT code", "values": {"volume": 31.76, "a": 12.615, "b": 6.973, "c": 14.16, "β": 113.38}, "minus_measured": {"volume": 4.5, "a": 0.638, "b": 0.047, "c": 0.957, "β": -2.98}, "volume_above_measured_percent": 16.5, "vCPU_hours": 0.33, "longest_run": "Our DFT code, PBE single point (18 atoms, 25 k-points, spin-polarised): 25 s on 4 vCPUs (AMD EPYC)"}, {"method": "PBEsol", "program": "our DFT code", "values": {"volume": 27.12, "a": 11.937, "b": 6.95, "c": 13.183, "β": 116.78}, "minus_measured": {"volume": -0.14, "a": -0.04, "b": 0.024, "c": -0.02, "β": 0.42}, "volume_above_measured_percent": -0.5, "vCPU_hours": 0.57, "longest_run": "Our DFT code, PBEsol single point (18 atoms, 120 k-points): 37 s on 16 vCPUs (AMD EPYC)"}, {"method": "PBEsol", "program": "VASP 6.6.1", "values": {"volume": 27.16, "a": 11.942, "b": 6.952, "c": 13.19, "β": 116.77}, "minus_measured": {"volume": -0.1, "a": -0.035, "b": 0.026, "c": -0.013, "β": 0.41}, "volume_above_measured_percent": -0.4}, {"method": "revPBE", "program": "our DFT code", "caution": "Some of these results are doubtful; see the notes after them.", "values": {"volume": 43.8}, "minus_measured": {"volume": 16.54}, "volume_above_measured_percent": 60.7, "vCPU_hours": 0.82, "longest_run": "Our DFT code, revPBE relaxation (18 atoms, 25 k-points, 21 steps): 2.2 min on 16 vCPUs (AMD EPYC)"}, {"method": "RPBE", "program": "our DFT code", "caution": "Some of these results are doubtful; see the notes after them.", "values": {"volume": 44.63}, "minus_measured": {"volume": 17.37}, "volume_above_measured_percent": 63.7, "vCPU_hours": 0.49, "longest_run": "Our DFT code, RPBE relaxation (18 atoms, 25 k-points, 15 steps): 38 s on 16 vCPUs (AMD EPYC)"}], "GGAs with dispersion forces": [{"method": "BEEF-vdW", "program": "VASP 6.6.1", "values": {"volume": 33.35, "a": 12.771, "b": 7.06, "c": 14.491, "β": 113.24}, "minus_measured": {"volume": 6.09, "a": 0.794, "b": 0.134, "c": 1.288, "β": -3.12}, "volume_above_measured_percent": 22.3}, {"method": "optB86b-vdW", "program": "VASP 6.6.1", "values": {"volume": 28.1, "a": 12.079, "b": 7.027, "c": 13.343, "β": 116.72}, "minus_measured": {"volume": 0.84, "a": 0.102, "b": 0.101, "c": 0.14, "β": 0.36}, "volume_above_measured_percent": 3.1}, {"method": "optB88-vdW", "program": "VASP 6.6.1", "values": {"volume": 29.16, "a": 12.245, "b": 7.058, "c": 13.581, "β": 116.58}, "minus_measured": {"volume": 1.9, "a": 0.268, "b": 0.132, "c": 0.378, "β": 0.22}, "volume_above_measured_percent": 7.0}, {"method": "PBE+D3", "program": "our DFT code", "values": {"volume": 27.76, "a": 12.01, "b": 7.011, "c": 13.276, "β": 116.65}, "minus_measured": {"volume": 0.5, "a": 0.033, "b": 0.085, "c": 0.073, "β": 0.29}, "volume_above_measured_percent": 1.8, "vCPU_hours": 0.51, "longest_run": "Our DFT code, PBE+D3 single point (18 atoms, 25 k-points, spin-polarised): 26 s on 4 vCPUs (AMD EPYC)"}, {"method": "rev-vdW-DF2", "program": "VASP 6.6.1", "values": {"volume": 28.41, "a": 12.127, "b": 7.029, "c": 13.43, "β": 116.68}, "minus_measured": {"volume": 1.15, "a": 0.15, "b": 0.103, "c": 0.227, "β": 0.32}, "volume_above_measured_percent": 4.2}, {"method": "revPBE+D3", "program": "our DFT code", "values": {"volume": 27.13, "a": 11.856, "b": 7.034, "c": 13.09, "β": 116.52}, "minus_measured": {"volume": -0.13, "a": -0.121, "b": 0.108, "c": -0.113, "β": 0.16}, "volume_above_measured_percent": -0.5, "vCPU_hours": 0.52, "longest_run": "Our DFT code, revPBE+D3 single point with band energies (18 atoms, 63 k-points, bands at 15 k-points): 42 s on 4 vCPUs (Intel Xeon)"}, {"method": "rVV10", "program": "VASP 6.6.1", "values": {"volume": 29.52, "a": 12.302, "b": 7.125, "c": 13.606, "β": 116.99}, "minus_measured": {"volume": 2.26, "a": 0.325, "b": 0.199, "c": 0.403, "β": 0.63}, "volume_above_measured_percent": 8.3}, {"method": "vdW-DF-cx", "program": "VASP 6.6.1", "values": {"volume": 27.17, "a": 11.924, "b": 7.006, "c": 13.119, "β": 116.82}, "minus_measured": {"volume": -0.09, "a": -0.053, "b": 0.08, "c": -0.084, "β": 0.46}, "volume_above_measured_percent": -0.3}, {"method": "vdW-DF2", "program": "VASP 6.6.1", "values": {"volume": 34.45, "a": 13, "b": 7.222, "c": 14.634, "β": 115.48}, "minus_measured": {"volume": 7.19, "a": 1.023, "b": 0.296, "c": 1.431, "β": -0.88}, "volume_above_measured_percent": 26.4}, {"method": "vdW-DF3-opt2", "program": "VASP 6.6.1", "values": {"volume": 28.03, "a": 12.064, "b": 7.028, "c": 13.334, "β": 116.79}, "minus_measured": {"volume": 0.77, "a": 0.087, "b": 0.102, "c": 0.131, "β": 0.43}, "volume_above_measured_percent": 2.8}], "meta-GGAs": [{"method": "LAK", "program": "VASP 6.6.1", "values": {"volume": 32.87, "a": 12.751, "b": 7.059, "c": 14.457, "β": 114.56}, "minus_measured": {"volume": 5.61, "a": 0.774, "b": 0.133, "c": 1.254, "β": -1.8}, "volume_above_measured_percent": 20.6}, {"method": "MS2", "program": "VASP 6.6.1", "values": {"volume": 27.86, "a": 12.064, "b": 6.94, "c": 13.368, "β": 116.36}, "minus_measured": {"volume": 0.6, "a": 0.087, "b": 0.014, "c": 0.165, "β": 0.0}, "volume_above_measured_percent": 2.2}, {"method": "OFR2", "program": "VASP 6.6.1", "values": {"volume": 27.69, "a": 12.021, "b": 6.943, "c": 13.312, "β": 116.21}, "minus_measured": {"volume": 0.43, "a": 0.044, "b": 0.017, "c": 0.109, "β": -0.15}, "volume_above_measured_percent": 1.6}, {"method": "revTPSS", "program": "VASP 6.6.1", "values": {"volume": 27.69, "a": 12.051, "b": 6.978, "c": 13.243, "β": 116.48}, "minus_measured": {"volume": 0.43, "a": 0.074, "b": 0.052, "c": 0.04, "β": 0.12}, "volume_above_measured_percent": 1.6}, {"method": "r²SCAN", "program": "our DFT code", "values": {"volume": 29.29, "a": 12.275, "b": 6.965, "c": 13.667, "β": 115.53}, "minus_measured": {"volume": 2.03, "a": 0.298, "b": 0.039, "c": 0.464, "β": -0.83}, "volume_above_measured_percent": 7.4, "vCPU_hours": 0.43, "longest_run": "Our DFT code, r²SCAN single point (18 atoms, 25 k-points, spin-polarised): 29 s on 4 vCPUs (AMD EPYC)"}, {"method": "r²SCAN", "program": "VASP 6.6.1", "values": {"volume": 29.24, "a": 12.269, "b": 6.964, "c": 13.664, "β": 115.64}, "minus_measured": {"volume": 1.98, "a": 0.292, "b": 0.038, "c": 0.461, "β": -0.72}, "volume_above_measured_percent": 7.3}, {"method": "r²SCAN", "program": "ABINIT 10.8.3", "values": {"volume": 29.26, "a": 12.271, "b": 6.979, "c": 13.636, "β": 115.59}, "minus_measured": {"volume": 2.0, "a": 0.294, "b": 0.053, "c": 0.433, "β": -0.77}, "volume_above_measured_percent": 7.3}, {"method": "r²SCAN+D3", "program": "our DFT code", "values": {"volume": 28.01, "a": 12.062, "b": 6.965, "c": 13.364, "β": 116.1}, "minus_measured": {"volume": 0.75, "a": 0.085, "b": 0.039, "c": 0.161, "β": -0.26}, "volume_above_measured_percent": 2.7, "vCPU_hours": 0.41, "longest_run": "Our DFT code, r²SCAN+D3 relaxation (18 atoms, 25 k-points, 11 steps): 32 s on 16 vCPUs (Intel Xeon)"}, {"method": "r²SCAN+D4", "program": "our DFT code", "values": {"volume": 28.36, "a": 12.123, "b": 6.966, "c": 13.449, "β": 115.97}, "minus_measured": {"volume": 1.1, "a": 0.146, "b": 0.04, "c": 0.246, "β": -0.39}, "volume_above_measured_percent": 4.1, "vCPU_hours": 0.52, "longest_run": "Our DFT code, r²SCAN+D4 single point (18 atoms, 25 k-points, spin-polarised): 31 s on 4 vCPUs (AMD EPYC)"}, {"method": "r²SCAN+rVV10", "program": "our DFT code", "values": {"volume": 27.72, "a": 12.01, "b": 6.972, "c": 13.282, "β": 116.2}, "minus_measured": {"volume": 0.46, "a": 0.033, "b": 0.046, "c": 0.079, "β": -0.16}, "volume_above_measured_percent": 1.7, "vCPU_hours": 0.53, "longest_run": "Our DFT code, r²SCAN+rVV10 relaxation (18 atoms, 81 k-points, 2 steps): 38 s on 16 vCPUs (AMD EPYC)"}, {"method": "r²SCAN-L", "program": "VASP 6.6.1", "values": {"volume": 29.81, "a": 12.337, "b": 7.014, "c": 13.729, "β": 115.39}, "minus_measured": {"volume": 2.55, "a": 0.36, "b": 0.088, "c": 0.526, "β": -0.97}, "volume_above_measured_percent": 9.4}, {"method": "SCAN", "program": "VASP 6.6.1", "values": {"volume": 29.01, "a": 12.249, "b": 6.895, "c": 13.756, "β": 115.99}, "minus_measured": {"volume": 1.75, "a": 0.272, "b": -0.031, "c": 0.553, "β": -0.37}, "volume_above_measured_percent": 6.4}], "hybrid functionals": [{"method": "B3LYP", "program": "our DFT code", "caution": "Some of these results are doubtful; see the notes after them.", "values": {"volume": 36.87, "a": 13.147, "b": 7.005, "c": 15.269, "β": 109.26}, "minus_measured": {"volume": 9.61, "a": 1.17, "b": 0.079, "c": 2.066, "β": -7.1}, "volume_above_measured_percent": 35.3, "vCPU_hours": 3.4, "longest_run": "Our DFT code, B3LYP relaxation (18 atoms, 15 k-points, 12 steps): 5.8 min on 16 vCPUs (AMD EPYC)"}, {"method": "HSE06", "program": "our DFT code", "values": {"volume": 30.85, "a": 12.485, "b": 6.928, "c": 13.964, "β": 113.14}, "minus_measured": {"volume": 3.59, "a": 0.508, "b": 0.002, "c": 0.761, "β": -3.22}, "volume_above_measured_percent": 13.2, "vCPU_hours": 1.6, "longest_run": "Our DFT code, HSE06 relaxation (18 atoms, 15 k-points, 8 steps): 2.1 min on 16 vCPUs (AMD EPYC)"}, {"method": "HSE06", "program": "VASP 6.6.1", "values": {"volume": 31.16, "a": 12.57, "b": 6.89, "c": 14.025, "β": 112.59}, "minus_measured": {"volume": 3.9, "a": 0.593, "b": -0.036, "c": 0.822, "β": -3.77}, "volume_above_measured_percent": 14.3}, {"method": "HSE06+D3", "program": "our DFT code", "values": {"volume": 26.59, "a": 11.805, "b": 6.933, "c": 13.033, "β": 116.18}, "minus_measured": {"volume": -0.67, "a": -0.172, "b": 0.007, "c": -0.17, "β": -0.18}, "volume_above_measured_percent": -2.5, "vCPU_hours": 1.9, "longest_run": "Our DFT code, HSE06+D3 relaxation (18 atoms, 15 k-points, 8 steps): 2.7 min on 16 vCPUs (AMD EPYC)"}, {"method": "HSEsol", "program": "our DFT code", "values": {"volume": 27.64, "a": 11.991, "b": 6.898, "c": 13.327, "β": 115.49}, "minus_measured": {"volume": 0.38, "a": 0.014, "b": -0.028, "c": 0.124, "β": -0.87}, "volume_above_measured_percent": 1.4, "vCPU_hours": 6.7, "longest_run": "Our DFT code, HSEsol relaxation (18 atoms, 15 k-points, 7 steps): 19 min on 16 vCPUs (AMD EPYC)"}, {"method": "PBE0", "program": "our DFT code", "values": {"volume": 30.61, "a": 12.463, "b": 6.926, "c": 13.938, "β": 113.68}, "minus_measured": {"volume": 3.35, "a": 0.486, "b": 0.0, "c": 0.735, "β": -2.68}, "volume_above_measured_percent": 12.3, "vCPU_hours": 2.0, "longest_run": "Our DFT code, PBE0 relaxation (18 atoms, 15 k-points, 8 steps): 3.6 min on 16 vCPUs (AMD EPYC)"}, {"method": "r²SCAN0", "program": "our DFT code", "values": {"volume": 29.38, "a": 12.275, "b": 6.923, "c": 13.715, "β": 114.87}, "minus_measured": {"volume": 2.12, "a": 0.298, "b": -0.003, "c": 0.512, "β": -1.49}, "volume_above_measured_percent": 7.8, "vCPU_hours": 1.4, "longest_run": "Our DFT code, r²SCAN0 relaxation (18 atoms, 15 k-points, 8 steps): 2.3 min on 16 vCPUs (AMD EPYC)"}, {"method": "r²SCANh", "program": "our DFT code", "values": {"volume": 29.32, "a": 12.277, "b": 6.943, "c": 13.687, "β": 115.23}, "minus_measured": {"volume": 2.06, "a": 0.3, "b": 0.017, "c": 0.484, "β": -1.13}, "volume_above_measured_percent": 7.5, "vCPU_hours": 1.4, "longest_run": "Our DFT code, r²SCANh relaxation (18 atoms, 15 k-points, 7 steps): 1.8 min on 16 vCPUs (AMD EPYC)"}]}, "notes_on_the_results": {"notes_on_several_methods": [{"methods": ["BLYP", "revPBE", "RPBE", "B3LYP"], "note": "Its relaxation moved far from the starting structure, so its bonding may differ from the real crystal's."}]}}